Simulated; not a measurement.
{"formula": "Pd", "space_group": "Fm-3m", "property": "heat capacity and entropy", "units": {"heat capacity": "J/(K·mol of atoms)", "standard entropy": "J/(K·mol of atoms)"}, "notes": ["A measured heat capacity is at constant pressure, and so tends to lie above one at constant volume. It also includes any share of the spins and of the conduction electrons.", "A measured entropy includes any share of the spins and of the conduction electrons, and what expansion adds, which a value at a fixed volume leaves out.", "The starting structure is a measured one from the Crystallography Open Database, with 1 atom in the primitive cell.", "Each ground state has the lowest of a few collinear magnetic orders, which needn't be the real crystal's.", "A method without structure_from relaxed the crystal itself. Its time sums all of its runs on this crystal, with any search of magnetic orders. A method with structure_from starts from that ground state, whose runs its time leaves out, and so does one with relaxed_again_from, which then relaxes the crystal by its own method. Runs on elements and free atoms, which many crystals share, are mostly left out too. Machines differ, so like runs' times can differ severalfold. K-points are counted before symmetry."], "measured": [{"quantity": "heat capacity", "value": 26, "conditions": "at 298 K", "source": "quoted by the CRC Handbook of Chemistry and Physics, 2000"}, {"quantity": "standard entropy", "value": 37.6, "conditions": "at 298 K", "source": "quoted by the CRC Handbook of Chemistry and Physics, 2000"}], "calculated": {"learned potentials": [{"method": "PET-OMat, quasi-harmonic to first order, at constant pressure, on a structure that the potential relaxed and DFT didn't, at 300 K", "program": "the learned potential PET-OMat", "relaxed_again_from": "r²SCAN", "calculation": "quasi-harmonic phonons in a learned potential", "values": {"heat capacity": 24.7}, "minus_measured": {"heat capacity": -1.3}, "vCPU_hours": 0.038, "longest_run": "The learned potential PET-OMat, relaxation, and quasi-harmonic phonons in supercells (1-atom unit cell): 24 s on 4 vCPUs (AMD EPYC)"}], "GGAs": [{"method": "PBEsol, quasi-harmonic to first order, at constant pressure, with the electrons' part, if any, at 300 K, on the crystal relaxed again in that", "program": "The DFT code; the learned potential PET-OMAD; the learned potential PET-MAD; the learned potential PET-OMat", "relaxed_again_from": "r²SCAN", "calculation": "quasi-harmonic phonons", "notes": ["Learned potentials only chose its wavevectors and screened its stability."], "values": {"heat capacity": 25.8}, "minus_measured": {"heat capacity": -0.2}, "vCPU_hours": 0.27, "longest_run": "PBEsol single point (6 atoms, 7×7×7 k-mesh): 17 s on 4 vCPUs (Intel Xeon)"}], "meta-GGAs": [{"method": "r²SCAN, quasi-harmonic to first order, at constant pressure, with the electrons' part, if any, at 300 K", "program": "The DFT code; the learned potential PET-OMat", "structure_from": "r²SCAN", "calculation": "quasi-harmonic phonons", "magnetic_order_of_its_ground_state": "ferromagnetic", "notes": ["Learned potentials only chose its wavevectors and screened its stability."], "values": {"heat capacity": 25.6}, "minus_measured": {"heat capacity": -0.4}, "vCPU_hours": 1.5, "longest_run": "r²SCAN single point (6 atoms, 288 k-points, spin-polarised): 2.4 min on 4 vCPUs (Intel Xeon)"}]}, "without_a_value": [{"methods": ["quasi-harmonic phonons in a learned potential (potential: PET-MAD), on r²SCAN"], "why": "Our set-up doesn't run it: PET-MAD learned from calculations without spin."}, {"methods": ["quasi-harmonic phonons in a learned potential (potential: PET-OMAD), on r²SCAN"], "why": "Our set-up doesn't run it: PET-OMAD learned from calculations without spin."}]}